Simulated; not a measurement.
{"formula": "Mo", "space_group": "Im-3m", "property": "cell", "units": {"volume": "Å³ per atom", "a": "Å"}, "notes": ["The measured volume is a single paper's, mostly at room temperature, and other papers' can differ from it by 1 or 2%.", "A calculated cell leaves out zero-point and thermal expansion, unless its method names them.", "The starting structure is a measured one from the Crystallography Open Database, with 1 atom in the primitive cell.", "A method without structure_from relaxed the crystal itself. Its time sums all of its runs on this crystal, with any search of magnetic orders. A method with structure_from starts from that ground state, whose runs its time leaves out, and so does one with relaxed_again_from, which then relaxes the crystal by its own method. Runs on elements and free atoms, which many crystals share, are mostly left out too. Machines differ, so like runs' times can differ severalfold. K-points are counted before symmetry."], "measured": [{"quantity": "volume", "value": 15.57, "conditions": "at an unlisted temperature", "source": "Bernuy-Lopez et al., Chemistry of Materials, 2007; COD 4001313"}, {"quantity": "a", "value": 3.146, "conditions": "at an unlisted temperature", "source": "Bernuy-Lopez et al., Chemistry of Materials, 2007; COD 4001313"}], "calculated": {"the local density approximation": [{"method": "LDA", "program": "our DFT code", "values": {"volume": 15.06, "a": 3.111}, "minus_measured": {"volume": -0.51, "a": -0.035}, "volume_above_measured_percent": -3.3, "vCPU_hours": 0.016, "longest_run": "Our DFT code, LDA relaxation (1 atom, 19×19×19 k-mesh, 4 steps): 5 s on 4 vCPUs (Intel Xeon)"}], "GGAs": [{"method": "AM05", "program": "VASP 6.6.1", "values": {"volume": 15.27, "a": 3.126}, "minus_measured": {"volume": -0.3, "a": -0.02}, "volume_above_measured_percent": -1.9}, {"method": "BLYP", "program": "our DFT code", "values": {"volume": 16.41, "a": 3.202}, "minus_measured": {"volume": 0.84, "a": 0.056}, "volume_above_measured_percent": 5.4, "vCPU_hours": 0.013, "longest_run": "Our DFT code, BLYP relaxation (1 atom, 24×24×24 k-mesh, 4 steps): 4 s on 4 vCPUs (AMD EPYC)"}, {"method": "PBE", "program": "our DFT code", "values": {"volume": 15.79, "a": 3.161}, "minus_measured": {"volume": 0.22, "a": 0.015}, "volume_above_measured_percent": 1.4, "vCPU_hours": 0.012, "longest_run": "Our DFT code, PBE single point (1 atom, 15×15×15 k-mesh, spin-polarised, light settings): 3 s on 4 vCPUs (Intel Xeon)"}, {"method": "PBEsol", "program": "our DFT code", "values": {"volume": 15.33, "a": 3.13}, "minus_measured": {"volume": -0.24, "a": -0.016}, "volume_above_measured_percent": -1.6, "vCPU_hours": 0.013, "longest_run": "Our DFT code, PBEsol relaxation (1 atom, 24×24×24 k-mesh, 4 steps): 3 s on 4 vCPUs (AMD EPYC)"}, {"method": "revPBE", "program": "our DFT code", "values": {"volume": 15.94, "a": 3.171}, "minus_measured": {"volume": 0.37, "a": 0.025}, "volume_above_measured_percent": 2.4, "vCPU_hours": 0.011, "longest_run": "Our DFT code, revPBE relaxation (1 atom, 18×18×18 k-mesh, 5 steps): 3 s on 4 vCPUs (AMD EPYC)"}, {"method": "RPBE", "program": "our DFT code", "values": {"volume": 16.0, "a": 3.175}, "minus_measured": {"volume": 0.43, "a": 0.029}, "volume_above_measured_percent": 2.8, "vCPU_hours": 0.019, "longest_run": "Our DFT code, RPBE relaxation (1 atom, 24×24×24 k-mesh, 4 steps): 10 s on 4 vCPUs (Intel Xeon)"}, {"method": "PBEsol, at 300 K with vibrations, on the crystal relaxed again in that", "program": "Our DFT code; the learned potential PET-OMAD; the learned potential PET-MAD; the learned potential PET-OMat", "relaxed_again_from": "r²SCAN", "calculation": "quasi-harmonic phonons", "notes": ["Learned potentials only chose its wavevectors and screened its stability."], "values": {"volume": 15.41}, "details": {"volume": "and 15.33 without them"}, "minus_measured": {"volume": -0.16}, "vCPU_hours": 0.24, "longest_run": "Our DFT code, PBEsol single point (6 atoms, 312 k-points): 17 s on 4 vCPUs (Intel Xeon)"}], "GGAs with dispersion forces": [{"method": "BEEF-vdW", "program": "VASP 6.6.1", "values": {"volume": 15.87, "a": 3.166}, "minus_measured": {"volume": 0.3, "a": 0.02}, "volume_above_measured_percent": 1.9}, {"method": "optB86b-vdW", "program": "VASP 6.6.1", "values": {"volume": 15.57, "a": 3.146}, "minus_measured": {"volume": 0.0, "a": 0.0}, "volume_above_measured_percent": 0.0}, {"method": "optB88-vdW", "program": "VASP 6.6.1", "values": {"volume": 15.8, "a": 3.161}, "minus_measured": {"volume": 0.23, "a": 0.015}, "volume_above_measured_percent": 1.5}, {"method": "PBE+D3", "program": "our DFT code", "values": {"volume": 15.34, "a": 3.13}, "minus_measured": {"volume": -0.23, "a": -0.016}, "volume_above_measured_percent": -1.5, "vCPU_hours": 0.018, "longest_run": "Our DFT code, PBE+D3 relaxation (1 atom, 18×18×18 k-mesh, 5 steps): 6 s on 4 vCPUs (Intel Xeon)"}, {"method": "rev-vdW-DF2", "program": "VASP 6.6.1", "values": {"volume": 15.6, "a": 3.148}, "minus_measured": {"volume": 0.03, "a": 0.002}, "volume_above_measured_percent": 0.2}, {"method": "revPBE+D3", "program": "our DFT code", "values": {"volume": 15.09, "a": 3.114}, "minus_measured": {"volume": -0.48, "a": -0.032}, "volume_above_measured_percent": -3.1, "vCPU_hours": 0.018, "longest_run": "Our DFT code, revPBE+D3 relaxation (1 atom, 18×18×18 k-mesh, 6 steps): 8 s on 4 vCPUs (Intel Xeon)"}, {"method": "rVV10", "program": "VASP 6.6.1", "values": {"volume": 16.17, "a": 3.186}, "minus_measured": {"volume": 0.6, "a": 0.04}, "volume_above_measured_percent": 3.9}, {"method": "vdW-DF-cx", "program": "VASP 6.6.1", "values": {"volume": 15.41, "a": 3.135}, "minus_measured": {"volume": -0.16, "a": -0.011}, "volume_above_measured_percent": -1.0}, {"method": "vdW-DF2", "program": "VASP 6.6.1", "values": {"volume": 16.8, "a": 3.227}, "minus_measured": {"volume": 1.23, "a": 0.081}, "volume_above_measured_percent": 7.9}, {"method": "vdW-DF3-opt2", "program": "VASP 6.6.1", "values": {"volume": 15.56, "a": 3.145}, "minus_measured": {"volume": -0.01, "a": -0.001}, "volume_above_measured_percent": -0.1}], "meta-GGAs": [{"method": "LAK", "program": "VASP 6.6.1", "values": {"volume": 16.27, "a": 3.192}, "minus_measured": {"volume": 0.7, "a": 0.046}, "volume_above_measured_percent": 4.5}, {"method": "MS2", "program": "VASP 6.6.1", "values": {"volume": 15.5, "a": 3.141}, "minus_measured": {"volume": -0.07, "a": -0.005}, "volume_above_measured_percent": -0.5}, {"method": "OFR2", "program": "VASP 6.6.1", "values": {"volume": 15.44, "a": 3.137}, "minus_measured": {"volume": -0.13, "a": -0.009}, "volume_above_measured_percent": -0.8}, {"method": "revTPSS", "program": "VASP 6.6.1", "values": {"volume": 15.45, "a": 3.138}, "minus_measured": {"volume": -0.12, "a": -0.008}, "volume_above_measured_percent": -0.8}, {"method": "r²SCAN", "program": "our DFT code", "values": {"volume": 15.64, "a": 3.151}, "minus_measured": {"volume": 0.07, "a": 0.005}, "volume_above_measured_percent": 0.5, "vCPU_hours": 0.032, "longest_run": "Our DFT code, r²SCAN relaxation (1 atom, 24×24×24 k-mesh, 4 steps): 11 s on 4 vCPUs (Intel Xeon)"}, {"method": "r²SCAN", "program": "VASP 6.6.1", "values": {"volume": 15.65, "a": 3.151}, "minus_measured": {"volume": 0.08, "a": 0.005}, "volume_above_measured_percent": 0.5}, {"method": "r²SCAN+D3", "program": "our DFT code", "values": {"volume": 15.44, "a": 3.137}, "minus_measured": {"volume": -0.13, "a": -0.009}, "volume_above_measured_percent": -0.8, "vCPU_hours": 0.029, "longest_run": "Our DFT code, r²SCAN+D3 relaxation (1 atom, 24×24×24 k-mesh, 4 steps): 14 s on 4 vCPUs (Intel Xeon)"}, {"method": "r²SCAN+D4", "program": "our DFT code", "values": {"volume": 15.54, "a": 3.144}, "minus_measured": {"volume": -0.03, "a": -0.002}, "volume_above_measured_percent": -0.2, "vCPU_hours": 0.026, "longest_run": "Our DFT code, r²SCAN+D4 relaxation (1 atom, 24×24×24 k-mesh, 4 steps): 13 s on 4 vCPUs (Intel Xeon)"}, {"method": "r²SCAN+rVV10", "program": "our DFT code", "values": {"volume": 15.53, "a": 3.144}, "minus_measured": {"volume": -0.04, "a": -0.002}, "volume_above_measured_percent": -0.2, "vCPU_hours": 0.033, "longest_run": "Our DFT code, r²SCAN+rVV10 relaxation (1 atom, 24×24×24 k-mesh, 4 steps): 15 s on 4 vCPUs (Intel Xeon)"}, {"method": "SCAN", "program": "VASP 6.6.1", "values": {"volume": 15.54, "a": 3.144}, "minus_measured": {"volume": -0.03, "a": -0.002}, "volume_above_measured_percent": -0.2}, {"method": "r²SCAN, at 300 K with vibrations", "program": "Our DFT code; the learned potential PET-OMAD; the learned potential PET-MAD; the learned potential PET-OMat", "structure_from": "r²SCAN", "calculation": "quasi-harmonic phonons", "notes": ["Learned potentials only chose its wavevectors and screened its stability."], "values": {"volume": 15.72}, "details": {"volume": "and 15.64 without them"}, "minus_measured": {"volume": 0.15}, "vCPU_hours": 0.73, "longest_run": "Our DFT code, r²SCAN single point (6 atoms, 336 k-points): 48 s on 4 vCPUs (AMD EPYC)"}], "hybrid functionals": [{"method": "B3LYP", "program": "our DFT code", "values": {"volume": 15.99, "a": 3.174}, "minus_measured": {"volume": 0.42, "a": 0.028}, "volume_above_measured_percent": 2.7, "vCPU_hours": 0.92, "longest_run": "Our DFT code, B3LYP relaxation (1 atom, 14×14×14 k-mesh, 5 steps): 82 s on 16 vCPUs (AMD EPYC)"}, {"method": "HSE06", "program": "our DFT code", "values": {"volume": 15.43, "a": 3.136}, "minus_measured": {"volume": -0.14, "a": -0.01}, "volume_above_measured_percent": -0.9, "vCPU_hours": 0.74, "longest_run": "Our DFT code, HSE06 relaxation (1 atom, 14×14×14 k-mesh, 5 steps): 73 s on 16 vCPUs (Intel Xeon)"}, {"method": "HSE06+D3", "program": "our DFT code", "values": {"volume": 14.88, "a": 3.099}, "minus_measured": {"volume": -0.69, "a": -0.047}, "volume_above_measured_percent": -4.4, "vCPU_hours": 0.64, "longest_run": "Our DFT code, HSE06+D3 relaxation (1 atom, 14×14×14 k-mesh, 6 steps): 61 s on 16 vCPUs (AMD EPYC)"}, {"method": "HSEsol", "program": "our DFT code", "values": {"volume": 15.16, "a": 3.118}, "minus_measured": {"volume": -0.41, "a": -0.028}, "volume_above_measured_percent": -2.6, "vCPU_hours": 0.83, "longest_run": "Our DFT code, HSEsol relaxation (1 atom, 14×14×14 k-mesh, 5 steps): 63 s on 16 vCPUs (AMD EPYC)"}, {"method": "PBE0", "program": "our DFT code", "values": {"volume": 15.45, "a": 3.138}, "minus_measured": {"volume": -0.12, "a": -0.008}, "volume_above_measured_percent": -0.8, "vCPU_hours": 20, "longest_run": "Our DFT code, PBE0 single point (1 atom, 17×17×17 k-mesh, spin-polarised): 22 min on 16 vCPUs (Intel Xeon)"}, {"method": "r²SCAN0", "program": "our DFT code", "values": {"volume": 15.4, "a": 3.135}, "minus_measured": {"volume": -0.17, "a": -0.011}, "volume_above_measured_percent": -1.1, "vCPU_hours": 5.1, "longest_run": "Our DFT code, r²SCAN0 relaxation (1 atom, 14×14×14 k-mesh, spin-polarised, 5 steps): 5.8 min on 16 vCPUs (AMD EPYC)"}, {"method": "r²SCANh", "program": "our DFT code", "values": {"volume": 15.56, "a": 3.145}, "minus_measured": {"volume": -0.01, "a": -0.001}, "volume_above_measured_percent": -0.1, "vCPU_hours": 1.8, "longest_run": "Our DFT code, r²SCANh relaxation (1 atom, 14×14×14 k-mesh, spin-polarised, 4 steps): 2.6 min on 16 vCPUs (AMD EPYC)"}]}, "without_a_value": [{"methods": ["PBE+U in our DFT code"], "why": "Our set-up doesn't run it: PBE+U's Hubbard U and elements' energies were fitted to oxides, and don't hold in an alloy."}, {"methods": ["AFQMC on the volume, on r²SCAN in our DFT code"], "why": "Our set-up doesn't run it: As it's set up here, AFQMC walks closed shells at one k-point, so it takes only an insulator without moments, and this crystal isn't one."}]}